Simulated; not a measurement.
{"formula": "FeF2", "space_group": "P4_2/mnm", "property": "cell", "units": {"volume": "Å³ per atom", "a": "Å", "c": "Å"}, "notes": ["The measured volume is a single paper's, mostly at room temperature, and other papers' can differ from it by 1 or 2%.", "A calculated cell leaves out zero-point and thermal expansion, unless its method names them.", "The starting structure is a measured one from the Crystallography Open Database, with 6 atoms in the primitive cell.", "The ground states with a U are in r²SCAN+U (U = 2.5 eV on Fe) and PBE+U (U = 3.5 eV on Fe).", "Each ground state has the lowest of a few collinear magnetic orders, which needn't be the real crystal's.", "A method without structure_from relaxed the crystal itself. Its time sums all of its runs on this crystal, with any search of magnetic orders. A method with structure_from starts from that ground state, whose runs its time leaves out, and so does one with relaxed_again_from, which then relaxes the crystal by its own method. Runs on elements and free atoms, which many crystals share, are mostly left out too. Machines differ, so like runs' times can differ severalfold. K-points are counted before symmetry."], "caution": "Some of these results are doubtful; see the notes after them.", "measured": [{"quantity": "volume", "value": 12.16, "conditions": "at an unlisted temperature", "source": "Baur and Khan, Acta Crystallographica B, 1971; COD 9007536"}, {"quantity": "a", "value": 4.695, "conditions": "at an unlisted temperature", "source": "Baur and Khan, Acta Crystallographica B, 1971; COD 9007536"}, {"quantity": "c", "value": 3.31, "conditions": "at an unlisted temperature", "source": "Baur and Khan, Acta Crystallographica B, 1971; COD 9007536"}], "calculated": {"learned potentials": [{"method": "PET-OMATPES (a learned potential that was trained on r²SCAN), at its own relaxed structure and not DFT's", "program": "UPET 0.3.1; MACE 0.3.16; ASE 3.30", "calculation": "a look by learned potentials", "values": {"volume": 12.02}, "minus_measured": {"volume": -0.14}, "vCPU_hours": 0.22, "longest_run": "The learned potentials MACE-MPA-0, PET-MAD, PET-OMat and PET-OMATPES, relaxation in each (12 atoms): 29 s on 4 vCPUs (AMD EPYC)"}], "the local density approximation": [{"method": "LDA", "program": "our DFT code", "values": {"volume": 10.86}, "minus_measured": {"volume": -1.3}, "volume_above_measured_percent": -10.7, "magnetic_order": "antiferromagnetic", "vCPU_hours": 3.3, "longest_run": "Our DFT code, LDA relaxation (24 atoms, 150 k-points, spin-polarised, 10 steps): 2.2 min on 16 vCPUs (AMD EPYC)"}], "GGAs": [{"method": "AM05", "program": "VASP 6.6.1", "values": {"volume": 11.61}, "minus_measured": {"volume": -0.55}, "volume_above_measured_percent": -4.5, "magnetic_order": "antiferromagnetic"}, {"method": "BLYP", "program": "our DFT code", "values": {"volume": 12.83, "a": 4.774, "c": 3.378}, "minus_measured": {"volume": 0.67, "a": 0.079, "c": 0.068}, "volume_above_measured_percent": 5.5, "magnetic_order": "antiferromagnetic", "vCPU_hours": 0.32, "longest_run": "Our DFT code, BLYP single point (24 atoms, 54 k-points, spin-polarised, light settings): 88 s on 4 vCPUs (AMD EPYC)"}, {"method": "PBE", "program": "VASP 6.6.1", "values": {"volume": 12.5, "a": 4.731, "c": 3.351}, "minus_measured": {"volume": 0.34, "a": 0.036, "c": 0.041}, "volume_above_measured_percent": 2.8, "magnetic_order": "antiferromagnetic"}, {"method": "PBE", "program": "our DFT code", "values": {"volume": 12.5, "a": 4.728, "c": 3.355}, "minus_measured": {"volume": 0.34, "a": 0.033, "c": 0.045}, "volume_above_measured_percent": 2.8, "magnetic_order": "antiferromagnetic", "vCPU_hours": 0.24, "longest_run": "Our DFT code, PBE single point (24 atoms, 54 k-points, spin-polarised, light settings): 38 s on 4 vCPUs (AMD EPYC)"}, {"method": "PBEsol", "program": "our DFT code", "values": {"volume": 11.49}, "minus_measured": {"volume": -0.67}, "volume_above_measured_percent": -5.5, "magnetic_order": "antiferromagnetic", "vCPU_hours": 4.7, "longest_run": "Our DFT code, PBEsol relaxation (24 atoms, 144 k-points, spin-polarised, 14 steps): 6.1 min on 16 vCPUs (Intel Xeon)"}, {"method": "PBEsol", "program": "VASP 6.6.1", "values": {"volume": 11.5}, "minus_measured": {"volume": -0.66}, "volume_above_measured_percent": -5.4, "magnetic_order": "antiferromagnetic"}, {"method": "revPBE", "program": "our DFT code", "values": {"volume": 12.99, "a": 4.796, "c": 3.39}, "minus_measured": {"volume": 0.83, "a": 0.101, "c": 0.08}, "volume_above_measured_percent": 6.9, "magnetic_order": "antiferromagnetic", "vCPU_hours": 0.24, "longest_run": "Our DFT code, revPBE single point (24 atoms, 54 k-points, spin-polarised, light settings): 38 s on 4 vCPUs (AMD EPYC)"}, {"method": "RPBE", "program": "our DFT code", "values": {"volume": 13.16, "a": 4.816, "c": 3.405}, "minus_measured": {"volume": 1.0, "a": 0.121, "c": 0.095}, "volume_above_measured_percent": 8.2, "magnetic_order": "antiferromagnetic", "vCPU_hours": 0.23, "longest_run": "Our DFT code, RPBE single point (24 atoms, 54 k-points, spin-polarised, light settings): 42 s on 4 vCPUs (AMD EPYC)"}], "GGAs with dispersion forces": [{"method": "BEEF-vdW", "program": "VASP 6.6.1", "values": {"volume": 12.94, "a": 4.782, "c": 3.393}, "minus_measured": {"volume": 0.78, "a": 0.087, "c": 0.083}, "volume_above_measured_percent": 6.4, "magnetic_order": "antiferromagnetic"}, {"method": "optB86b-vdW", "program": "VASP 6.6.1", "values": {"volume": 12.11, "a": 4.663, "c": 3.342}, "minus_measured": {"volume": -0.05, "a": -0.032, "c": 0.032}, "volume_above_measured_percent": -0.4, "magnetic_order": "antiferromagnetic"}, {"method": "optB88-vdW", "program": "VASP 6.6.1", "values": {"volume": 12.21, "a": 4.678, "c": 3.347}, "minus_measured": {"volume": 0.05, "a": -0.017, "c": 0.037}, "volume_above_measured_percent": 0.4, "magnetic_order": "antiferromagnetic"}, {"method": "PBE+D3", "program": "our DFT code", "caution": "Some of these results are doubtful; see the notes after them.", "values": {"volume": 12.24, "a": 4.686, "c": 3.345}, "minus_measured": {"volume": 0.08, "a": -0.009, "c": 0.035}, "volume_above_measured_percent": 0.7, "magnetic_order": "antiferromagnetic", "vCPU_hours": 0.33, "longest_run": "Our DFT code, PBE+D3 single point (24 atoms, 54 k-points, spin-polarised, light settings): 66 s on 4 vCPUs (AMD EPYC)"}, {"method": "rev-vdW-DF2", "program": "VASP 6.6.1", "values": {"volume": 12.16, "a": 4.671, "c": 3.344}, "minus_measured": {"volume": 0.0, "a": -0.024, "c": 0.034}, "volume_above_measured_percent": 0.0, "magnetic_order": "antiferromagnetic"}, {"method": "revPBE+D3", "program": "our DFT code", "caution": "Some of these results are doubtful; see the notes after them.", "values": {"volume": 12.46, "a": 4.71, "c": 3.369}, "minus_measured": {"volume": 0.3, "a": 0.015, "c": 0.059}, "volume_above_measured_percent": 2.5, "magnetic_order": "antiferromagnetic", "vCPU_hours": 0.22, "longest_run": "Our DFT code, revPBE+D3 single point (24 atoms, 54 k-points, spin-polarised, light settings): 61 s on 4 vCPUs (Intel Xeon)"}, {"method": "rVV10", "program": "VASP 6.6.1", "values": {"volume": 12.35, "a": 4.693, "c": 3.366}, "minus_measured": {"volume": 0.19, "a": -0.002, "c": 0.056}, "volume_above_measured_percent": 1.6, "magnetic_order": "antiferromagnetic"}, {"method": "vdW-DF-cx", "program": "VASP 6.6.1", "values": {"volume": 12.04, "a": 4.658, "c": 3.33}, "minus_measured": {"volume": -0.12, "a": -0.037, "c": 0.02}, "volume_above_measured_percent": -1.0, "magnetic_order": "antiferromagnetic"}, {"method": "vdW-DF2", "program": "VASP 6.6.1", "values": {"volume": 12.95, "a": 4.772, "c": 3.413}, "minus_measured": {"volume": 0.79, "a": 0.077, "c": 0.103}, "volume_above_measured_percent": 6.5, "magnetic_order": "antiferromagnetic"}, {"method": "vdW-DF3-opt2", "program": "VASP 6.6.1", "values": {"volume": 12.06, "a": 4.657, "c": 3.337}, "minus_measured": {"volume": -0.1, "a": -0.038, "c": 0.027}, "volume_above_measured_percent": -0.8, "magnetic_order": "antiferromagnetic"}], "meta-GGAs": [{"method": "LAK", "program": "VASP 6.6.1", "values": {"volume": 12.26, "a": 4.667, "c": 3.376}, "minus_measured": {"volume": 0.1, "a": -0.028, "c": 0.066}, "volume_above_measured_percent": 0.8, "magnetic_order": "antiferromagnetic"}, {"method": "MS2", "program": "VASP 6.6.1", "values": {"volume": 12.11, "a": 4.67, "c": 3.331}, "minus_measured": {"volume": -0.05, "a": -0.025, "c": 0.021}, "volume_above_measured_percent": -0.5, "magnetic_order": "antiferromagnetic"}, {"method": "OFR2", "program": "VASP 6.6.1", "values": {"volume": 11.85, "a": 4.62, "c": 3.331}, "minus_measured": {"volume": -0.31, "a": -0.075, "c": 0.021}, "volume_above_measured_percent": -2.5, "magnetic_order": "antiferromagnetic"}, {"method": "revTPSS", "program": "VASP 6.6.1", "values": {"volume": 12.19, "a": 4.679, "c": 3.339}, "minus_measured": {"volume": 0.03, "a": -0.016, "c": 0.029}, "volume_above_measured_percent": 0.2, "magnetic_order": "antiferromagnetic"}, {"method": "r²SCAN", "program": "our DFT code", "values": {"volume": 12.01, "a": 4.653, "c": 3.327}, "minus_measured": {"volume": -0.15, "a": -0.042, "c": 0.017}, "volume_above_measured_percent": -1.3, "magnetic_order": "antiferromagnetic", "vCPU_hours": 0.44, "longest_run": "Our DFT code, r²SCAN single point (24 atoms, 32 k-points, spin-polarised, light settings): 72 s on 4 vCPUs (Intel Xeon)"}, {"method": "r²SCAN", "program": "VASP 6.6.1", "values": {"volume": 12.09, "a": 4.661, "c": 3.339}, "minus_measured": {"volume": -0.07, "a": -0.034, "c": 0.029}, "volume_above_measured_percent": -0.6, "magnetic_order": "antiferromagnetic"}, {"method": "r²SCAN", "program": "ABINIT 10.8.3", "values": {"volume": 12.01, "a": 4.652, "c": 3.331}, "minus_measured": {"volume": -0.15, "a": -0.043, "c": 0.021}, "volume_above_measured_percent": -1.2, "magnetic_order": "antiferromagnetic"}, {"method": "r²SCAN+D3", "program": "our DFT code", "caution": "Some of these results are doubtful; see the notes after them.", "values": {"volume": 11.9, "a": 4.637, "c": 3.322}, "minus_measured": {"volume": -0.26, "a": -0.058, "c": 0.012}, "volume_above_measured_percent": -2.1, "magnetic_order": "antiferromagnetic", "vCPU_hours": 0.4, "longest_run": "Our DFT code, r²SCAN+D3 relaxation (6 atoms, 504 k-points, spin-polarised, 6 steps): 38 s on 16 vCPUs (AMD EPYC)"}, {"method": "r²SCAN+D4", "program": "our DFT code", "values": {"volume": 11.92, "a": 4.639, "c": 3.324}, "minus_measured": {"volume": -0.24, "a": -0.056, "c": 0.014}, "volume_above_measured_percent": -1.9, "magnetic_order": "antiferromagnetic", "vCPU_hours": 0.51, "longest_run": "Our DFT code, r²SCAN+D4 relaxation (6 atoms, 504 k-points, spin-polarised, 6 steps): 62 s on 16 vCPUs (Intel Xeon)"}, {"method": "r²SCAN+rVV10", "program": "our DFT code", "values": {"volume": 11.87, "a": 4.627, "c": 3.326}, "minus_measured": {"volume": -0.29, "a": -0.068, "c": 0.016}, "volume_above_measured_percent": -2.4, "magnetic_order": "antiferromagnetic", "vCPU_hours": 0.41, "longest_run": "Our DFT code, r²SCAN+rVV10 relaxation (6 atoms, 175 k-points, spin-polarised, 6 steps): 33 s on 4 vCPUs (AMD EPYC)"}, {"method": "r²SCAN-L", "program": "VASP 6.6.1", "values": {"volume": 12.11, "a": 4.65, "c": 3.362}, "minus_measured": {"volume": -0.05, "a": -0.045, "c": 0.052}, "volume_above_measured_percent": -0.4, "magnetic_order": "antiferromagnetic"}], "functionals with a Hubbard U": [{"method": "PBE+U", "program": "our DFT code", "values": {"volume": 12.88, "a": 4.802, "c": 3.353}, "minus_measured": {"volume": 0.72, "a": 0.107, "c": 0.043}, "volume_above_measured_percent": 5.9, "magnetic_order": "antiferromagnetic", "vCPU_hours": 0.17, "longest_run": "Our DFT code, PBE+U single point with band energies (6 atoms, 504 k-points, bands at 142 k-points, spin-polarised): 22 s on 4 vCPUs (Intel Xeon)"}, {"method": "r²SCAN+U", "program": "our DFT code", "values": {"volume": 12.25, "a": 4.704, "c": 3.322}, "minus_measured": {"volume": 0.09, "a": 0.009, "c": 0.012}, "volume_above_measured_percent": 0.8, "magnetic_order": "antiferromagnetic", "vCPU_hours": 0.26, "longest_run": "Our DFT code, r²SCAN+U relaxation (6 atoms, 175 k-points, spin-polarised, 5 steps): 25 s on 4 vCPUs (Intel Xeon)"}, {"method": "r²SCAN+U, at 300 K with vibrations", "program": "Our DFT code; the learned potential PET-OMat", "structure_from": "r²SCAN+U", "calculation": "quasi-harmonic phonons", "magnetic_order_of_its_ground_state": "antiferromagnetic", "notes": ["Learned potentials only chose its wavevectors and screened its stability."], "values": {"volume": 12.38}, "details": {"volume": "and 12.25 without them"}, "minus_measured": {"volume": 0.22}, "vCPU_hours": 10, "longest_run": "Our DFT code, r²SCAN+U single point (24 atoms, 60 k-points, spin-polarised): 3.3 min on 16 vCPUs (Intel Xeon)"}], "hybrid functionals": [{"method": "B3LYP", "program": "our DFT code", "values": {"volume": 12.54, "a": 4.75, "c": 3.335}, "minus_measured": {"volume": 0.38, "a": 0.055, "c": 0.025}, "volume_above_measured_percent": 3.1, "magnetic_order": "antiferromagnetic", "vCPU_hours": 1.5, "longest_run": "Our DFT code, B3LYP relaxation (6 atoms, 64 k-points, spin-polarised, 5 steps): 80 s on 16 vCPUs (AMD EPYC)"}, {"method": "HSE06", "program": "our DFT code", "values": {"volume": 12.31, "a": 4.721, "c": 3.313}, "minus_measured": {"volume": 0.15, "a": 0.026, "c": 0.003}, "volume_above_measured_percent": 1.2, "magnetic_order": "antiferromagnetic", "vCPU_hours": 1.6, "longest_run": "Our DFT code, HSE06 relaxation (6 atoms, 64 k-points, spin-polarised, 6 steps): 89 s on 16 vCPUs (Intel Xeon)"}, {"method": "HSE06+D3", "program": "our DFT code", "caution": "Some of these results are doubtful; see the notes after them.", "values": {"volume": 12.06, "a": 4.683, "c": 3.3}, "minus_measured": {"volume": -0.1, "a": -0.012, "c": -0.01}, "volume_above_measured_percent": -0.8, "magnetic_order": "antiferromagnetic", "vCPU_hours": 1.5, "longest_run": "Our DFT code, HSE06+D3 relaxation (6 atoms, 64 k-points, spin-polarised, 6 steps): 88 s on 16 vCPUs (AMD EPYC)"}, {"method": "HSEsol", "program": "our DFT code", "values": {"volume": 11.85, "a": 4.66, "c": 3.274}, "minus_measured": {"volume": -0.31, "a": -0.035, "c": -0.036}, "volume_above_measured_percent": -2.6, "magnetic_order": "antiferromagnetic", "vCPU_hours": 1.5, "longest_run": "Our DFT code, r²SCAN single point (24 atoms, 32 k-points, spin-polarised, light settings): 72 s on 4 vCPUs (Intel Xeon)"}, {"method": "PBE0", "program": "our DFT code", "values": {"volume": 12.29, "a": 4.72, "c": 3.31}, "minus_measured": {"volume": 0.13, "a": 0.025, "c": 0.0}, "volume_above_measured_percent": 1.1, "magnetic_order": "antiferromagnetic", "vCPU_hours": 1.6, "longest_run": "Our DFT code, PBE0 relaxation (6 atoms, 64 k-points, spin-polarised, 6 steps): 79 s on 16 vCPUs (AMD EPYC)"}, {"method": "r²SCAN0", "program": "our DFT code", "values": {"volume": 11.98, "a": 4.67, "c": 3.295}, "minus_measured": {"volume": -0.18, "a": -0.025, "c": -0.015}, "volume_above_measured_percent": -1.5, "magnetic_order": "antiferromagnetic", "vCPU_hours": 1.5, "longest_run": "Our DFT code, r²SCAN0 relaxation (6 atoms, 64 k-points, spin-polarised, 4 steps): 88 s on 16 vCPUs (Intel Xeon)"}, {"method": "r²SCANh", "program": "our DFT code", "values": {"volume": 12.0, "a": 4.663, "c": 3.313}, "minus_measured": {"volume": -0.16, "a": -0.032, "c": 0.003}, "volume_above_measured_percent": -1.3, "magnetic_order": "antiferromagnetic", "vCPU_hours": 1.3, "longest_run": "Our DFT code, r²SCAN single point (24 atoms, 32 k-points, spin-polarised, light settings): 72 s on 4 vCPUs (Intel Xeon)"}]}, "without_a_value": [{"methods": ["SCAN in VASP"], "why": "Our set-up doesn't run it."}, {"methods": ["AFQMC on the volume"], "why": "Our set-up doesn't run it: As it's set up here, AFQMC walks closed shells at one k-point, so it takes only an insulator without moments, and this crystal isn't one."}], "notes_on_the_results": {"notes_on_several_methods": [{"methods": ["LDA", "AM05", "PBEsol"], "note": "Its relaxed structure has space group P2_1/c."}, {"methods": ["PBE+D3", "revPBE+D3", "r²SCAN+D3", "HSE06+D3"], "note": "D3's coefficients change steeply with this crystal's size, which may have given it a false cell, energy, modulus or magnetic order."}]}}